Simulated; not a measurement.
{"formula": "ReB2", "space_group": "P6_3/mmc", "property": "cell", "units": {"volume": "Å³ per atom", "a": "Å", "c": "Å"}, "notes": ["The measured volume is a single paper's, mostly at room temperature, and other papers' can differ from it by 1 or 2%.", "A calculated cell leaves out zero-point and thermal expansion, unless its method names them.", "The starting structure is a measured one from the Crystallography Open Database, with 6 atoms in the primitive cell.", "A method without structure_from relaxed the crystal itself. Its time sums all of its runs on this crystal, with any search of magnetic orders. A method with structure_from starts from that ground state, whose runs its time leaves out, and so does one with relaxed_again_from, which then relaxes the crystal by its own method. Runs on elements and free atoms, which many crystals share, are mostly left out too. Machines differ, so like runs' times can differ severalfold. K-points are counted before symmetry."], "measured": [{"quantity": "volume", "value": 9.08, "conditions": "at an unlisted temperature", "source": "Acta Crystallographica, 1962; COD 2310090"}, {"quantity": "a", "value": 2.9, "conditions": "at an unlisted temperature", "source": "Acta Crystallographica, 1962; COD 2310090"}, {"quantity": "c", "value": 7.478, "conditions": "at an unlisted temperature", "source": "Acta Crystallographica, 1962; COD 2310090"}], "calculated": {"learned potentials": [{"method": "MACE-MPA-0 (a learned potential that was trained on PBE), at its own relaxed structure and not DFT's", "program": "UPET 0.3.1; MACE 0.3.16; ASE 3.30", "calculation": "a look by learned potentials", "values": {"volume": 9.26}, "minus_measured": {"volume": 0.18}, "vCPU_hours": 0.22, "longest_run": "The learned potentials MACE-MPA-0, PET-MAD, PET-OMat and PET-OMATPES, relaxation in each (6 atoms): 31 s on 4 vCPUs (AMD EPYC)", "time_is_shared_with": ["PET-MAD", "PET-OMATPES", "PET-OMat"]}, {"method": "PET-MAD (a learned potential that was trained on r²SCAN), at its own relaxed structure and not DFT's", "program": "UPET 0.3.1; MACE 0.3.16; ASE 3.30", "calculation": "a look by learned potentials", "values": {"volume": 9.1}, "minus_measured": {"volume": 0.02}, "vCPU_hours": 0.22, "longest_run": "The learned potentials MACE-MPA-0, PET-MAD, PET-OMat and PET-OMATPES, relaxation in each (6 atoms): 31 s on 4 vCPUs (AMD EPYC)", "time_is_shared_with": ["PET-OMATPES", "PET-OMat", "MACE-MPA-0"]}, {"method": "PET-OMat (a learned potential that was trained on PBE), at its own relaxed structure and not DFT's", "program": "UPET 0.3.1; MACE 0.3.16; ASE 3.30", "calculation": "a look by learned potentials", "values": {"volume": 9.17}, "minus_measured": {"volume": 0.09}, "vCPU_hours": 0.22, "longest_run": "The learned potentials MACE-MPA-0, PET-MAD, PET-OMat and PET-OMATPES, relaxation in each (6 atoms): 31 s on 4 vCPUs (AMD EPYC)", "time_is_shared_with": ["PET-MAD", "PET-OMATPES", "MACE-MPA-0"]}, {"method": "PET-OMATPES (a learned potential that was trained on r²SCAN), at its own relaxed structure and not DFT's", "program": "UPET 0.3.1; MACE 0.3.16; ASE 3.30", "calculation": "a look by learned potentials", "values": {"volume": 9.11}, "minus_measured": {"volume": 0.03}, "vCPU_hours": 0.22, "longest_run": "The learned potentials MACE-MPA-0, PET-MAD, PET-OMat and PET-OMATPES, relaxation in each (6 atoms): 31 s on 4 vCPUs (AMD EPYC)", "time_is_shared_with": ["PET-MAD", "PET-OMat", "MACE-MPA-0"]}], "the local density approximation": [{"method": "LDA", "program": "our DFT code", "values": {"volume": 8.84, "a": 2.874, "c": 7.413}, "minus_measured": {"volume": -0.24, "a": -0.026, "c": -0.065}, "volume_above_measured_percent": -2.7, "vCPU_hours": 0.056, "longest_run": "Our DFT code, LDA relaxation (6 atoms, 845 k-points, 7 steps): 14 s on 4 vCPUs (AMD EPYC)"}], "GGAs": [{"method": "BLYP", "program": "our DFT code", "values": {"volume": 9.46, "a": 2.946, "c": 7.548}, "minus_measured": {"volume": 0.38, "a": 0.046, "c": 0.07}, "volume_above_measured_percent": 4.2, "vCPU_hours": 0.053, "longest_run": "Our DFT code, BLYP relaxation (6 atoms, 2,023 k-points, 5 steps): 11 s on 4 vCPUs (AMD EPYC)"}, {"method": "PBE", "program": "VASP 6.6.1", "values": {"volume": 9.16, "a": 2.91, "c": 7.497}, "minus_measured": {"volume": 0.08, "a": 0.01, "c": 0.019}, "volume_above_measured_percent": 1.0}, {"method": "PBE", "program": "our DFT code", "values": {"volume": 9.16, "a": 2.911, "c": 7.494}, "minus_measured": {"volume": 0.08, "a": 0.011, "c": 0.016}, "volume_above_measured_percent": 1.0, "vCPU_hours": 0.044, "longest_run": "Our DFT code, PBE relaxation (6 atoms, 845 k-points, 8 steps): 8 s on 4 vCPUs (Intel Xeon)"}, {"method": "PBEsol", "program": "our DFT code", "values": {"volume": 8.99, "a": 2.89, "c": 7.453}, "minus_measured": {"volume": -0.09, "a": -0.01, "c": -0.025}, "volume_above_measured_percent": -1.0, "vCPU_hours": 0.048, "longest_run": "Our DFT code, PBEsol relaxation (6 atoms, 845 k-points, 5 steps): 11 s on 4 vCPUs (AMD EPYC)"}, {"method": "revPBE", "program": "our DFT code", "values": {"volume": 9.25, "a": 2.921, "c": 7.513}, "minus_measured": {"volume": 0.17, "a": 0.021, "c": 0.035}, "volume_above_measured_percent": 1.9, "vCPU_hours": 0.052, "longest_run": "Our DFT code, revPBE relaxation (6 atoms, 845 k-points, 6 steps): 13 s on 4 vCPUs (AMD EPYC)"}, {"method": "RPBE", "program": "our DFT code", "values": {"volume": 9.28, "a": 2.924, "c": 7.52}, "minus_measured": {"volume": 0.2, "a": 0.024, "c": 0.042}, "volume_above_measured_percent": 2.2, "vCPU_hours": 0.059, "longest_run": "Our DFT code, RPBE relaxation (6 atoms, 845 k-points, 8 steps): 18 s on 4 vCPUs (AMD EPYC)"}, {"method": "PBEsol, at 300 K with vibrations, on the crystal relaxed again in that", "program": "Our DFT code; the learned potential PET-OMAD; the learned potential PET-MAD; the learned potential PET-OMat", "relaxed_again_from": "r²SCAN", "calculation": "quasi-harmonic phonons", "notes": ["Learned potentials only chose its wavevectors and screened its stability."], "values": {"volume": 9.06}, "details": {"volume": "and 8.99 without them"}, "minus_measured": {"volume": -0.02}, "vCPU_hours": 4.0, "longest_run": "Our DFT code, PBEsol single point (24 atoms, 144 k-points): 18 s on 16 vCPUs (Intel Xeon)"}], "GGAs with dispersion forces": [{"method": "BEEF-vdW", "program": "VASP 6.6.1", "values": {"volume": 9.17, "a": 2.91, "c": 7.505}, "minus_measured": {"volume": 0.09, "a": 0.01, "c": 0.027}, "volume_above_measured_percent": 1.0}, {"method": "optB86b-vdW", "program": "VASP 6.6.1", "values": {"volume": 9.13, "a": 2.905, "c": 7.495}, "minus_measured": {"volume": 0.05, "a": 0.005, "c": 0.017}, "volume_above_measured_percent": 0.6}, {"method": "optB88-vdW", "program": "VASP 6.6.1", "values": {"volume": 9.23, "a": 2.917, "c": 7.514}, "minus_measured": {"volume": 0.15, "a": 0.017, "c": 0.036}, "volume_above_measured_percent": 1.6}, {"method": "PBE+D3", "program": "our DFT code", "values": {"volume": 8.98, "a": 2.888, "c": 7.459}, "minus_measured": {"volume": -0.1, "a": -0.012, "c": -0.019}, "volume_above_measured_percent": -1.1, "vCPU_hours": 0.047, "longest_run": "Our DFT code, PBE+D3 relaxation (6 atoms, 845 k-points, 6 steps): 10 s on 4 vCPUs (Intel Xeon)"}, {"method": "rev-vdW-DF2", "program": "VASP 6.6.1", "values": {"volume": 9.12, "a": 2.904, "c": 7.493}, "minus_measured": {"volume": 0.04, "a": 0.004, "c": 0.015}, "volume_above_measured_percent": 0.5}, {"method": "revPBE+D3", "program": "our DFT code", "values": {"volume": 8.9, "a": 2.877, "c": 7.448}, "minus_measured": {"volume": -0.18, "a": -0.023, "c": -0.03}, "volume_above_measured_percent": -2.0, "vCPU_hours": 0.052, "longest_run": "Our DFT code, revPBE+D3 relaxation (6 atoms, 845 k-points, 6 steps): 15 s on 4 vCPUs (AMD EPYC)"}, {"method": "rVV10", "program": "VASP 6.6.1", "values": {"volume": 9.32, "a": 2.925, "c": 7.542}, "minus_measured": {"volume": 0.24, "a": 0.025, "c": 0.064}, "volume_above_measured_percent": 2.6}, {"method": "vdW-DF-cx", "program": "VASP 6.6.1", "values": {"volume": 9.09, "a": 2.9, "c": 7.487}, "minus_measured": {"volume": 0.01, "a": 0.0, "c": 0.009}, "volume_above_measured_percent": 0.1}, {"method": "vdW-DF2", "program": "VASP 6.6.1", "values": {"volume": 9.59, "a": 2.957, "c": 7.599}, "minus_measured": {"volume": 0.51, "a": 0.057, "c": 0.121}, "volume_above_measured_percent": 5.7}, {"method": "vdW-DF3-opt2", "program": "VASP 6.6.1", "values": {"volume": 9.1, "a": 2.902, "c": 7.489}, "minus_measured": {"volume": 0.02, "a": 0.002, "c": 0.011}, "volume_above_measured_percent": 0.3}], "meta-GGAs": [{"method": "MS2", "program": "VASP 6.6.1", "values": {"volume": 8.97, "a": 2.882, "c": 7.48}, "minus_measured": {"volume": -0.11, "a": -0.018, "c": 0.002}, "volume_above_measured_percent": -1.2}, {"method": "revTPSS", "program": "VASP 6.6.1", "values": {"volume": 8.96, "a": 2.883, "c": 7.468}, "minus_measured": {"volume": -0.12, "a": -0.017, "c": -0.01}, "volume_above_measured_percent": -1.3}, {"method": "r²SCAN", "program": "our DFT code", "values": {"volume": 9.07, "a": 2.903, "c": 7.461}, "minus_measured": {"volume": -0.01, "a": 0.003, "c": -0.017}, "volume_above_measured_percent": 0.0, "vCPU_hours": 0.079, "longest_run": "Our DFT code, r²SCAN relaxation (6 atoms, 845 k-points, 5 steps): 16 s on 4 vCPUs (AMD EPYC)"}, {"method": "r²SCAN", "program": "VASP 6.6.1", "values": {"volume": 9.07, "a": 2.902, "c": 7.461}, "minus_measured": {"volume": -0.01, "a": 0.002, "c": -0.017}, "volume_above_measured_percent": -0.1}, {"method": "r²SCAN", "program": "ABINIT 10.8.3", "values": {"volume": 9.07, "a": 2.902, "c": 7.462}, "minus_measured": {"volume": -0.01, "a": 0.002, "c": -0.016}, "volume_above_measured_percent": -0.1}, {"method": "r²SCAN+D3", "program": "our DFT code", "values": {"volume": 8.99, "a": 2.893, "c": 7.444}, "minus_measured": {"volume": -0.09, "a": -0.007, "c": -0.034}, "volume_above_measured_percent": -1.0, "vCPU_hours": 0.08, "longest_run": "Our DFT code, r²SCAN+D3 relaxation (6 atoms, 845 k-points, 6 steps): 15 s on 4 vCPUs (Intel Xeon)"}, {"method": "r²SCAN+D4", "program": "our DFT code", "values": {"volume": 9.01, "a": 2.896, "c": 7.447}, "minus_measured": {"volume": -0.07, "a": -0.004, "c": -0.031}, "volume_above_measured_percent": -0.7, "vCPU_hours": 0.077, "longest_run": "Our DFT code, r²SCAN+D4 relaxation (6 atoms, 845 k-points, 7 steps): 18 s on 4 vCPUs (Intel Xeon)"}, {"method": "r²SCAN+rVV10", "program": "our DFT code", "values": {"volume": 9.04, "a": 2.898, "c": 7.456}, "minus_measured": {"volume": -0.04, "a": -0.002, "c": -0.022}, "volume_above_measured_percent": -0.5, "vCPU_hours": 0.12, "longest_run": "Our DFT code, r²SCAN+rVV10 relaxation (6 atoms, 845 k-points, 5 steps): 21 s on 4 vCPUs (AMD EPYC)"}, {"method": "r²SCAN, at 300 K with vibrations", "program": "Our DFT code; the learned potential PET-OMAD; the learned potential PET-MAD; the learned potential PET-OMat", "structure_from": "r²SCAN", "calculation": "quasi-harmonic phonons", "notes": ["Learned potentials only chose its wavevectors and screened its stability."], "values": {"volume": 9.15}, "details": {"volume": "and 9.07 without them"}, "minus_measured": {"volume": 0.07}, "vCPU_hours": 7.1, "longest_run": "Our DFT code, r²SCAN single point (24 atoms, 144 k-points): 30 s on 16 vCPUs (Intel Xeon)"}], "hybrid functionals": [{"method": "B3LYP", "program": "our DFT code", "values": {"volume": 9.21, "a": 2.918, "c": 7.494}, "minus_measured": {"volume": 0.13, "a": 0.018, "c": 0.016}, "volume_above_measured_percent": 1.5, "vCPU_hours": 0.7, "longest_run": "Our DFT code, B3LYP relaxation (6 atoms, 324 k-points, 5 steps): 70 s on 16 vCPUs (Intel Xeon)"}, {"method": "HSE06", "program": "our DFT code", "values": {"volume": 8.97, "a": 2.889, "c": 7.444}, "minus_measured": {"volume": -0.11, "a": -0.011, "c": -0.034}, "volume_above_measured_percent": -1.2, "vCPU_hours": 0.79, "longest_run": "Our DFT code, HSE06 relaxation (6 atoms, 324 k-points, 5 steps): 85 s on 16 vCPUs (Intel Xeon)"}, {"method": "HSE06+D3", "program": "our DFT code", "values": {"volume": 8.75, "a": 2.862, "c": 7.404}, "minus_measured": {"volume": -0.33, "a": -0.038, "c": -0.074}, "volume_above_measured_percent": -3.6, "vCPU_hours": 1.2, "longest_run": "Our DFT code, HSE06+D3 relaxation (6 atoms, 324 k-points, 7 steps): 3.0 min on 16 vCPUs (Intel Xeon)"}, {"method": "HSEsol", "program": "our DFT code", "values": {"volume": 8.86, "a": 2.876, "c": 7.42}, "minus_measured": {"volume": -0.22, "a": -0.024, "c": -0.058}, "volume_above_measured_percent": -2.4, "vCPU_hours": 0.61, "longest_run": "Our DFT code, HSEsol relaxation (6 atoms, 324 k-points, 6 steps): 49 s on 16 vCPUs (AMD EPYC)"}, {"method": "PBE0", "program": "our DFT code", "values": {"volume": 8.96, "a": 2.888, "c": 7.447}, "minus_measured": {"volume": -0.12, "a": -0.012, "c": -0.031}, "volume_above_measured_percent": -1.2, "vCPU_hours": 1.0, "longest_run": "Our DFT code, PBE0 single point (6 atoms, 324 k-points): 64 s on 16 vCPUs (Intel Xeon)"}, {"method": "r²SCAN0", "program": "our DFT code", "values": {"volume": 8.91, "a": 2.884, "c": 7.426}, "minus_measured": {"volume": -0.17, "a": -0.016, "c": -0.052}, "volume_above_measured_percent": -1.8, "vCPU_hours": 0.82, "longest_run": "Our DFT code, r²SCAN0 single point (6 atoms, 324 k-points, spin-polarised): 64 s on 16 vCPUs (AMD EPYC)"}, {"method": "r²SCANh", "program": "our DFT code", "values": {"volume": 9.01, "a": 2.894, "c": 7.452}, "minus_measured": {"volume": -0.07, "a": -0.006, "c": -0.026}, "volume_above_measured_percent": -0.8, "vCPU_hours": 0.76, "longest_run": "Our DFT code, r²SCANh single point (6 atoms, 324 k-points, spin-polarised): 76 s on 16 vCPUs (AMD EPYC)"}]}, "without_a_value": [{"methods": ["HSE06 in VASP"], "why": "Our set-up doesn't run it."}, {"methods": ["AM05 in VASP"], "why": "Our set-up doesn't run it."}, {"methods": ["LAK in VASP"], "why": "Our set-up doesn't run it."}, {"methods": ["PBEsol in VASP"], "why": "Our set-up doesn't run it."}, {"methods": ["SCAN in VASP"], "why": "Our set-up doesn't run it."}, {"methods": ["r²SCAN-L in VASP"], "why": "Our set-up doesn't run it."}, {"methods": ["OFR2 in VASP"], "why": "Our set-up doesn't run it."}, {"methods": ["AFQMC on the volume, on r²SCAN in our DFT code"], "why": "Our set-up doesn't run it: AFQMC isn't set up for Re, for want of an atomic dataset with which its Hartree–Fock and RPA parts are known to be sound."}]}